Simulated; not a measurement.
{"formula": "RuGe", "space_group": "P2_13", "property": "magnetic order and moments", "units": {}, "notes": ["The starting structure is a calculated one from the Materials Project, with 8 atoms in the primitive cell.", "A method without structure_from relaxed the crystal itself. Its time sums all of its runs on this crystal, with any search of magnetic orders. A method with structure_from starts from that ground state, whose runs its time leaves out, and so does one with relaxed_again_from, which then relaxes the crystal by its own method. Runs on elements and free atoms, which many crystals share, are mostly left out too. Machines differ, so like runs' times can differ severalfold. K-points are counted before symmetry."], "measured": [{"quantity": "magnetic order", "value": "none", "conditions": "by magnetic susceptibility, on a single crystal", "source": "Khan et al., arXiv:1803.05585, 2018"}], "calculated": {"the local density approximation": [{"method": "LDA, among collinear orders", "program": "our DFT code", "values": {"magnetic order": "none"}, "vCPU_hours": 0.052, "longest_run": "Our DFT code, LDA relaxation (8 atoms, 250 k-points, 5 steps): 7 s on 4 vCPUs (AMD EPYC)"}], "GGAs": [{"method": "AM05, among collinear orders", "program": "VASP 6.6.1", "values": {"magnetic order": "none"}}, {"method": "BLYP, among collinear orders", "program": "our DFT code", "values": {"magnetic order": "none"}, "vCPU_hours": 0.067, "longest_run": "Our DFT code, BLYP single point with band energies (8 atoms, 432 k-points, bands at 141 k-points): 13 s on 4 vCPUs (AMD EPYC)"}, {"method": "PBE, among collinear orders", "program": "VASP 6.6.1", "values": {"magnetic order": "none"}}, {"method": "PBE, among collinear orders", "program": "our DFT code", "values": {"magnetic order": "none"}, "vCPU_hours": 0.054, "longest_run": "Our DFT code, PBE single point (8 atoms, 5×5×5 k-mesh, spin-polarised, light settings): 9 s on 4 vCPUs (Intel Xeon)"}, {"method": "PBEsol, among collinear orders", "program": "our DFT code", "values": {"magnetic order": "none"}, "vCPU_hours": 0.052, "longest_run": "Our DFT code, PBEsol relaxation (8 atoms, 250 k-points, 5 steps): 7 s on 4 vCPUs (AMD EPYC)"}, {"method": "PBEsol, among collinear orders", "program": "VASP 6.6.1", "values": {"magnetic order": "none"}}, {"method": "revPBE, among collinear orders", "program": "our DFT code", "values": {"magnetic order": "none"}, "vCPU_hours": 0.049, "longest_run": "Our DFT code, revPBE single point with band energies (8 atoms, 250 k-points, bands at 71 k-points): 8 s on 4 vCPUs (AMD EPYC)"}, {"method": "RPBE, among collinear orders", "program": "our DFT code", "values": {"magnetic order": "none"}, "vCPU_hours": 0.048, "longest_run": "Our DFT code, RPBE single point with band energies (8 atoms, 250 k-points, bands at 71 k-points): 8 s on 4 vCPUs (AMD EPYC)"}], "GGAs with dispersion forces": [{"method": "BEEF-vdW, among collinear orders", "program": "VASP 6.6.1", "values": {"magnetic order": "none"}}, {"method": "optB86b-vdW, among collinear orders", "program": "VASP 6.6.1", "values": {"magnetic order": "none"}}, {"method": "optB88-vdW, among collinear orders", "program": "VASP 6.6.1", "values": {"magnetic order": "none"}}, {"method": "PBE+D3, among collinear orders", "program": "our DFT code", "values": {"magnetic order": "none"}, "vCPU_hours": 0.063, "longest_run": "Our DFT code, PBE+D3 single point (8 atoms, 5×5×5 k-mesh, spin-polarised, light settings): 9 s on 4 vCPUs (Intel Xeon)"}, {"method": "rev-vdW-DF2, among collinear orders", "program": "VASP 6.6.1", "values": {"magnetic order": "none"}}, {"method": "revPBE+D3, among collinear orders", "program": "our DFT code", "values": {"magnetic order": "none"}, "vCPU_hours": 0.053, "longest_run": "Our DFT code, revPBE+D3 single point with band energies (8 atoms, 250 k-points, bands at 71 k-points): 8 s on 4 vCPUs (AMD EPYC)"}, {"method": "rVV10, among collinear orders", "program": "VASP 6.6.1", "values": {"magnetic order": "none"}}, {"method": "vdW-DF-cx, among collinear orders", "program": "VASP 6.6.1", "values": {"magnetic order": "none"}}, {"method": "vdW-DF2, among collinear orders", "program": "VASP 6.6.1", "values": {"magnetic order": "none"}}, {"method": "vdW-DF3-opt2, among collinear orders", "program": "VASP 6.6.1", "values": {"magnetic order": "none"}}], "meta-GGAs": [{"method": "LAK, among collinear orders", "program": "VASP 6.6.1", "values": {"magnetic order": "none"}}, {"method": "MS2, among collinear orders", "program": "VASP 6.6.1", "values": {"magnetic order": "none"}}, {"method": "OFR2, among collinear orders", "program": "VASP 6.6.1", "values": {"magnetic order": "none"}}, {"method": "revTPSS, among collinear orders", "program": "VASP 6.6.1", "values": {"magnetic order": "none"}}, {"method": "r²SCAN+D3, among collinear orders", "program": "our DFT code", "values": {"magnetic order": "none"}, "vCPU_hours": 0.057, "longest_run": "Our DFT code, r²SCAN+D3 single point with band energies (8 atoms, 250 k-points, bands at 71 k-points): 9 s on 4 vCPUs (AMD EPYC)"}, {"method": "r²SCAN+D4, among collinear orders", "program": "our DFT code", "values": {"magnetic order": "none"}, "vCPU_hours": 0.068, "longest_run": "Our DFT code, r²SCAN+D4 single point (8 atoms, 5×5×5 k-mesh, spin-polarised, light settings): 9 s on 4 vCPUs (Intel Xeon)"}, {"method": "r²SCAN+rVV10, among collinear orders", "program": "our DFT code", "values": {"magnetic order": "none"}, "vCPU_hours": 0.073, "longest_run": "Our DFT code, r²SCAN+rVV10 single point with band energies (8 atoms, 250 k-points, bands at 71 k-points): 26 s on 4 vCPUs (Intel Xeon)"}, {"method": "r²SCAN, among collinear orders", "program": "our DFT code", "values": {"magnetic order": "none"}, "vCPU_hours": 0.091, "longest_run": "Our DFT code, r²SCAN relaxation (8 atoms, 250 k-points, 5 steps): 16 s on 4 vCPUs (Intel Xeon Platinum 8259CL)"}, {"method": "r²SCAN, among collinear orders", "program": "VASP 6.6.1", "values": {"magnetic order": "none"}}, {"method": "r²SCAN, among collinear orders", "program": "ABINIT 10.8.3", "values": {"magnetic order": "none"}}, {"method": "r²SCAN-L, among collinear orders", "program": "VASP 6.6.1", "values": {"magnetic order": "none"}}, {"method": "SCAN, among collinear orders", "program": "VASP 6.6.1", "values": {"magnetic order": "none"}}], "hybrid functionals": [{"method": "B3LYP, among a few collinear orders from r²SCAN's search", "program": "our DFT code", "values": {"magnetic order": "none"}, "vCPU_hours": 1.3, "longest_run": "Our DFT code, B3LYP relaxation (8 atoms, 5×5×5 k-mesh, 5 steps): 1.8 min on 16 vCPUs (Intel Xeon)"}, {"method": "HSE06+D3, among a few collinear orders from r²SCAN's search", "program": "our DFT code", "values": {"magnetic order": "none"}, "vCPU_hours": 1.3, "longest_run": "Our DFT code, HSE06+D3 relaxation (8 atoms, 5×5×5 k-mesh, 5 steps): 79 s on 16 vCPUs (Intel Xeon)"}, {"method": "HSE06, among a few collinear orders from r²SCAN's search", "program": "our DFT code", "values": {"magnetic order": "none"}, "vCPU_hours": 1.8, "longest_run": "Our DFT code, HSE06 single point with band energies (8 atoms, 128 k-points, bands at 5 k-points): 96 s on 16 vCPUs (Intel Xeon)"}, {"method": "HSE06, among a few collinear orders from r²SCAN's search", "program": "VASP 6.6.1", "values": {"magnetic order": "none"}}, {"method": "HSEsol, among a few collinear orders from r²SCAN's search", "program": "our DFT code", "values": {"magnetic order": "none"}, "vCPU_hours": 1.8, "longest_run": "Our DFT code, HSEsol relaxation (8 atoms, 5×5×5 k-mesh, 5 steps): 2.0 min on 16 vCPUs (Intel Xeon)"}, {"method": "PBE0, among a few collinear orders from r²SCAN's search", "program": "our DFT code", "values": {"magnetic order": "none"}, "vCPU_hours": 1.3, "longest_run": "Our DFT code, PBE0 single point (8 atoms, 5×5×5 k-mesh, spin-polarised): 73 s on 16 vCPUs (Intel Xeon)"}, {"method": "r²SCAN0, among a few collinear orders from r²SCAN's search", "program": "our DFT code", "values": {"magnetic order": "none"}, "vCPU_hours": 1.5, "longest_run": "Our DFT code, r²SCAN0 single point (8 atoms, 5×5×5 k-mesh, spin-polarised): 1.9 min on 16 vCPUs (Intel Xeon)"}, {"method": "r²SCANh, among a few collinear orders from r²SCAN's search", "program": "our DFT code", "values": {"magnetic order": "none"}, "vCPU_hours": 1.9, "longest_run": "Our DFT code, r²SCANh single point, with its SCF unconverged (8 atoms, 5×5×5 k-mesh, spin-polarised): 72 s on 16 vCPUs (Intel Xeon)"}]}}